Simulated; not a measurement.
{"formula": "Ba5Nb4O15", "space_group": "P-3m1", "property": "cell", "units": {"volume": "Å³ per atom", "a": "Å", "c": "Å"}, "notes": ["The measured volume is a single paper's, mostly at room temperature, and other papers' can differ from it by 1 or 2%.", "A calculated cell leaves out zero-point and thermal expansion, unless its method names them.", "The starting structure is a measured one from the Crystallography Open Database, with 24 atoms in the primitive cell.", "A method without structure_from relaxed the crystal itself. Its time sums all of its runs on this crystal, with any search of magnetic orders. A method with structure_from starts from that ground state, whose runs its time leaves out, and so does one with relaxed_again_from, which then relaxes the crystal by its own method. Runs on elements and free atoms, which many crystals share, are mostly left out too. Machines differ, so like runs' times can differ severalfold. K-points are counted before symmetry."], "measured": [{"quantity": "volume", "value": 14.29, "conditions": "at 298 K", "source": "Hojamberdiev et al., Dalton Transactions, 2016; COD 7039788"}, {"quantity": "a", "value": 5.795, "conditions": "at 298 K", "source": "Hojamberdiev et al., Dalton Transactions, 2016; COD 7039788"}, {"quantity": "c", "value": 11.788, "conditions": "at 298 K", "source": "Hojamberdiev et al., Dalton Transactions, 2016; COD 7039788"}], "calculated": {"the local density approximation": [{"method": "LDA", "program": "our DFT code", "values": {"volume": 13.67, "a": 5.716, "c": 11.593}, "minus_measured": {"volume": -0.62, "a": -0.079, "c": -0.195}, "volume_above_measured_percent": -4.3, "vCPU_hours": 0.11, "longest_run": "Our DFT code, LDA relaxation (24 atoms, 36 k-points, 8 steps): 45 s on 4 vCPUs (AMD EPYC)"}], "GGAs": [{"method": "AM05", "program": "VASP 6.6.1", "values": {"volume": 14.19, "a": 5.778, "c": 11.775}, "minus_measured": {"volume": -0.1, "a": -0.017, "c": -0.013}, "volume_above_measured_percent": -0.7}, {"method": "BLYP", "program": "our DFT code", "values": {"volume": 15.26, "a": 5.916, "c": 12.083}, "minus_measured": {"volume": 0.97, "a": 0.121, "c": 0.295}, "volume_above_measured_percent": 6.8, "vCPU_hours": 0.12, "longest_run": "Our DFT code, BLYP relaxation (24 atoms, 36 k-points, 9 steps): 55 s on 4 vCPUs (AMD EPYC)"}, {"method": "PBE", "program": "VASP 6.6.1", "values": {"volume": 14.69, "a": 5.846, "c": 11.916}, "minus_measured": {"volume": 0.4, "a": 0.051, "c": 0.128}, "volume_above_measured_percent": 2.9}, {"method": "PBE", "program": "our DFT code", "values": {"volume": 14.69, "a": 5.845, "c": 11.914}, "minus_measured": {"volume": 0.4, "a": 0.05, "c": 0.126}, "volume_above_measured_percent": 2.8, "vCPU_hours": 0.093, "longest_run": "Our DFT code, PBE relaxation (24 atoms, 36 k-points, 6 steps): 26 s on 4 vCPUs (AMD EPYC)"}, {"method": "PBEsol", "program": "our DFT code", "values": {"volume": 14.07, "a": 5.767, "c": 11.724}, "minus_measured": {"volume": -0.22, "a": -0.028, "c": -0.064}, "volume_above_measured_percent": -1.5, "vCPU_hours": 0.097, "longest_run": "Our DFT code, PBEsol relaxation (24 atoms, 36 k-points, 8 steps): 35 s on 4 vCPUs (AMD EPYC)"}, {"method": "PBEsol", "program": "VASP 6.6.1", "values": {"volume": 14.08, "a": 5.768, "c": 11.726}, "minus_measured": {"volume": -0.21, "a": -0.027, "c": -0.062}, "volume_above_measured_percent": -1.4}, {"method": "revPBE", "program": "our DFT code", "values": {"volume": 15.05, "a": 5.888, "c": 12.033}, "minus_measured": {"volume": 0.76, "a": 0.093, "c": 0.245}, "volume_above_measured_percent": 5.4, "vCPU_hours": 0.12, "longest_run": "Our DFT code, revPBE relaxation (24 atoms, 36 k-points, 9 steps): 52 s on 4 vCPUs (AMD EPYC)"}, {"method": "RPBE", "program": "our DFT code", "values": {"volume": 15.19, "a": 5.905, "c": 12.076}, "minus_measured": {"volume": 0.9, "a": 0.11, "c": 0.288}, "volume_above_measured_percent": 6.4, "vCPU_hours": 0.17, "longest_run": "Our DFT code, RPBE relaxation (24 atoms, 36 k-points, 9 steps): 40 s on 4 vCPUs (AMD EPYC)"}], "GGAs with dispersion forces": [{"method": "BEEF-vdW", "program": "VASP 6.6.1", "values": {"volume": 14.86, "a": 5.869, "c": 11.953}, "minus_measured": {"volume": 0.57, "a": 0.074, "c": 0.165}, "volume_above_measured_percent": 4.0}, {"method": "optB86b-vdW", "program": "VASP 6.6.1", "values": {"volume": 14.3, "a": 5.8, "c": 11.781}, "minus_measured": {"volume": 0.01, "a": 0.005, "c": -0.007}, "volume_above_measured_percent": 0.1}, {"method": "optB88-vdW", "program": "VASP 6.6.1", "values": {"volume": 14.47, "a": 5.824, "c": 11.825}, "minus_measured": {"volume": 0.18, "a": 0.029, "c": 0.037}, "volume_above_measured_percent": 1.3}, {"method": "PBE+D3", "program": "our DFT code", "values": {"volume": 14.35, "a": 5.806, "c": 11.801}, "minus_measured": {"volume": 0.06, "a": 0.011, "c": 0.013}, "volume_above_measured_percent": 0.5, "vCPU_hours": 0.1, "longest_run": "Our DFT code, PBE+D3 relaxation (24 atoms, 36 k-points, 9 steps): 36 s on 4 vCPUs (AMD EPYC)"}, {"method": "rev-vdW-DF2", "program": "VASP 6.6.1", "values": {"volume": 14.34, "a": 5.805, "c": 11.797}, "minus_measured": {"volume": 0.05, "a": 0.01, "c": 0.009}, "volume_above_measured_percent": 0.4}, {"method": "revPBE+D3", "program": "our DFT code", "values": {"volume": 14.39, "a": 5.811, "c": 11.811}, "minus_measured": {"volume": 0.1, "a": 0.016, "c": 0.023}, "volume_above_measured_percent": 0.8, "vCPU_hours": 0.1, "longest_run": "Our DFT code, revPBE+D3 relaxation (24 atoms, 36 k-points, 8 steps): 34 s on 4 vCPUs (AMD EPYC)"}, {"method": "rVV10", "program": "VASP 6.6.1", "values": {"volume": 14.74, "a": 5.86, "c": 11.895}, "minus_measured": {"volume": 0.45, "a": 0.065, "c": 0.107}, "volume_above_measured_percent": 3.2}, {"method": "vdW-DF-cx", "program": "VASP 6.6.1", "values": {"volume": 14.14, "a": 5.78, "c": 11.729}, "minus_measured": {"volume": -0.15, "a": -0.015, "c": -0.059}, "volume_above_measured_percent": -1.0}, {"method": "vdW-DF2", "program": "VASP 6.6.1", "values": {"volume": 15.43, "a": 5.947, "c": 12.094}, "minus_measured": {"volume": 1.14, "a": 0.152, "c": 0.306}, "volume_above_measured_percent": 8.0}, {"method": "vdW-DF3-opt2", "program": "VASP 6.6.1", "values": {"volume": 14.27, "a": 5.797, "c": 11.769}, "minus_measured": {"volume": -0.02, "a": 0.002, "c": -0.019}, "volume_above_measured_percent": -0.1}], "meta-GGAs": [{"method": "LAK", "program": "VASP 6.6.1", "values": {"volume": 14.82, "a": 5.868, "c": 11.927}, "minus_measured": {"volume": 0.53, "a": 0.073, "c": 0.139}, "volume_above_measured_percent": 3.7}, {"method": "MS2", "program": "VASP 6.6.1", "values": {"volume": 14.3, "a": 5.796, "c": 11.796}, "minus_measured": {"volume": 0.01, "a": 0.001, "c": 0.008}, "volume_above_measured_percent": 0.1}, {"method": "revTPSS", "program": "VASP 6.6.1", "values": {"volume": 14.35, "a": 5.806, "c": 11.794}, "minus_measured": {"volume": 0.06, "a": 0.011, "c": 0.006}, "volume_above_measured_percent": 0.4}, {"method": "r²SCAN", "program": "our DFT code", "values": {"volume": 14.41, "a": 5.811, "c": 11.821}, "minus_measured": {"volume": 0.12, "a": 0.016, "c": 0.033}, "volume_above_measured_percent": 0.8, "vCPU_hours": 0.32, "longest_run": "Our DFT code, r²SCAN single point (24 atoms, 36 k-points, spin-polarised): 34 s on 4 vCPUs (Intel Xeon)"}, {"method": "r²SCAN", "program": "VASP 6.6.1", "values": {"volume": 14.41, "a": 5.812, "c": 11.826}, "minus_measured": {"volume": 0.12, "a": 0.017, "c": 0.038}, "volume_above_measured_percent": 0.9}, {"method": "r²SCAN", "program": "ABINIT 10.8.3", "values": {"volume": 14.5, "a": 5.824, "c": 11.851}, "minus_measured": {"volume": 0.21, "a": 0.029, "c": 0.063}, "volume_above_measured_percent": 1.5}, {"method": "r²SCAN+D3", "program": "our DFT code", "values": {"volume": 14.25, "a": 5.793, "c": 11.768}, "minus_measured": {"volume": -0.04, "a": -0.002, "c": -0.02}, "volume_above_measured_percent": -0.3, "vCPU_hours": 0.22, "longest_run": "Our DFT code, r²SCAN+D3 single point (24 atoms, 36 k-points, spin-polarised): 25 s on 4 vCPUs (AMD EPYC)"}, {"method": "r²SCAN+D4", "program": "our DFT code", "values": {"volume": 14.3, "a": 5.799, "c": 11.787}, "minus_measured": {"volume": 0.01, "a": 0.004, "c": -0.001}, "volume_above_measured_percent": 0.1, "vCPU_hours": 0.21, "longest_run": "Our DFT code, r²SCAN+D4 single point (24 atoms, 36 k-points, spin-polarised): 33 s on 4 vCPUs (AMD EPYC)"}, {"method": "r²SCAN+rVV10", "program": "our DFT code", "values": {"volume": 14.22, "a": 5.79, "c": 11.756}, "minus_measured": {"volume": -0.07, "a": -0.005, "c": -0.032}, "volume_above_measured_percent": -0.4, "vCPU_hours": 0.34, "longest_run": "Our DFT code, r²SCAN+rVV10 single point (24 atoms, 36 k-points, spin-polarised): 38 s on 4 vCPUs (AMD EPYC)"}, {"method": "SCAN", "program": "VASP 6.6.1", "values": {"volume": 14.34, "a": 5.804, "c": 11.794}, "minus_measured": {"volume": 0.05, "a": 0.009, "c": 0.006}, "volume_above_measured_percent": 0.4}], "hybrid functionals": [{"method": "B3LYP", "program": "our DFT code", "values": {"volume": 14.81, "a": 5.858, "c": 11.964}, "minus_measured": {"volume": 0.52, "a": 0.063, "c": 0.176}, "volume_above_measured_percent": 3.7, "vCPU_hours": 1.9, "longest_run": "Our DFT code, B3LYP relaxation (24 atoms, 9 k-points, 9 steps): 5.4 min on 16 vCPUs (Intel Xeon)"}, {"method": "HSE06", "program": "our DFT code", "values": {"volume": 14.31, "a": 5.792, "c": 11.816}, "minus_measured": {"volume": 0.02, "a": -0.003, "c": 0.028}, "volume_above_measured_percent": 0.1, "vCPU_hours": 1.5, "longest_run": "Our DFT code, HSE06 relaxation (24 atoms, 9 k-points, 8 steps): 3.3 min on 16 vCPUs (Intel Xeon)"}, {"method": "HSE06", "program": "VASP 6.6.1", "values": {"volume": 14.31, "a": 5.793, "c": 11.822}, "minus_measured": {"volume": 0.02, "a": -0.002, "c": 0.034}, "volume_above_measured_percent": 0.2}, {"method": "HSE06+D3", "program": "our DFT code", "values": {"volume": 13.86, "a": 5.739, "c": 11.667}, "minus_measured": {"volume": -0.43, "a": -0.056, "c": -0.121}, "volume_above_measured_percent": -2.9, "vCPU_hours": 1.1, "longest_run": "Our DFT code, HSE06+D3 relaxation (24 atoms, 9 k-points, 7 steps): 92 s on 16 vCPUs (AMD EPYC)"}, {"method": "HSEsol", "program": "our DFT code", "values": {"volume": 13.9, "a": 5.741, "c": 11.684}, "minus_measured": {"volume": -0.39, "a": -0.054, "c": -0.104}, "volume_above_measured_percent": -2.7, "vCPU_hours": 1.5, "longest_run": "Our DFT code, HSEsol relaxation (24 atoms, 9 k-points, 10 steps): 3.7 min on 16 vCPUs (AMD EPYC)"}, {"method": "PBE0", "program": "our DFT code", "values": {"volume": 14.3, "a": 5.792, "c": 11.812}, "minus_measured": {"volume": 0.01, "a": -0.003, "c": 0.024}, "volume_above_measured_percent": 0.1, "vCPU_hours": 2.0, "longest_run": "Our DFT code, PBE0 relaxation (24 atoms, 9 k-points, 8 steps): 5.9 min on 16 vCPUs (Intel Xeon)"}, {"method": "r²SCAN0", "program": "our DFT code", "values": {"volume": 14.17, "a": 5.778, "c": 11.765}, "minus_measured": {"volume": -0.12, "a": -0.017, "c": -0.023}, "volume_above_measured_percent": -0.8, "vCPU_hours": 1.2, "longest_run": "Our DFT code, r²SCAN0 relaxation (24 atoms, 9 k-points, 8 steps): 2.1 min on 16 vCPUs (AMD EPYC)"}, {"method": "r²SCANh", "program": "our DFT code", "values": {"volume": 14.31, "a": 5.797, "c": 11.797}, "minus_measured": {"volume": 0.02, "a": 0.002, "c": 0.009}, "volume_above_measured_percent": 0.2, "vCPU_hours": 1.1, "longest_run": "Our DFT code, r²SCANh relaxation (24 atoms, 9 k-points, 7 steps): 97 s on 16 vCPUs (AMD EPYC)"}]}, "without_a_value": [{"methods": ["r²SCAN-L in VASP"], "why": "Our set-up doesn't run it."}, {"methods": ["OFR2 in VASP"], "why": "Our set-up doesn't run it."}]}